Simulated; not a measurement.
{"formula": "Mn7SiO12", "space_group": "I4_1/acd", "property": "heat capacity and entropy", "units": {"heat capacity": "J/(K·mol of atoms)", "standard entropy": "J/(K·mol of atoms)"}, "notes": ["A measured heat capacity is at constant pressure, and so tends to lie above one at constant volume. It also includes any share of the spins and of the conduction electrons.", "A measured entropy includes any share of the spins and of the conduction electrons, and what expansion adds, which a value at a fixed volume leaves out.", "The starting structure is a measured one from the Crystallography Open Database, with 80 atoms in the primitive cell.", "The ground states with a U are in r²SCAN+U (U = 1.7 eV on Mn).", "Each ground state has the lowest of a few collinear magnetic orders, which needn't be the real crystal's.", "A method without structure_from relaxed the crystal itself. Its time sums all of its runs on this crystal, with any search of magnetic orders. A method with structure_from starts from that ground state, whose runs its time leaves out, and so does one with relaxed_again_from, which then relaxes the crystal by its own method. Runs on elements and free atoms, which many crystals share, are mostly left out too. Machines differ, so like runs' times can differ severalfold. K-points are counted before symmetry."], "measured": [{"quantity": "heat capacity", "value": 19.04, "conditions": "at 298 K", "source": "assessed by Robie and Hemingway, U.S. Geological Survey Bulletin 2131, 1995"}, {"quantity": "standard entropy", "value": 20.82, "conditions": "at 298 K", "source": "assessed by Robie and Hemingway, U.S. Geological Survey Bulletin 2131, 1995"}], "calculated": {"learned potentials": [{"method": "PET-OMat, quasi-harmonic to first order, at constant pressure, on a structure that the potential relaxed and DFT didn't, at 300 K", "program": "the learned potential PET-OMat", "relaxed_again_from": "r²SCAN+U", "calculation": "quasi-harmonic phonons in a learned potential", "values": {"heat capacity": 19.5}, "minus_measured": {"heat capacity": 0.5}, "vCPU_hours": 2.2, "longest_run": "The learned potential PET-OMat, relaxation, and quasi-harmonic phonons in supercells (80-atom unit cell): 8.1 min on 16 vCPUs (Intel Xeon)"}], "functionals with a Hubbard U": [{"method": "r²SCAN+U, quasi-harmonic to first order, at constant pressure, with the electrons' part, if any, at 300 K", "program": "The DFT code; the learned potential PET-OMat", "structure_from": "r²SCAN+U", "calculation": "quasi-harmonic phonons", "magnetic_order_of_its_ground_state": "ferromagnetic", "notes": ["Learned potentials only chose its wavevectors and screened its stability."], "values": {"heat capacity": 18.8}, "minus_measured": {"heat capacity": -0.2}, "vCPU_hours": 229, "longest_run": "r²SCAN+U single point (160 atoms, 36 k-points, spin-polarised): 29 min on 32 vCPUs (Intel Xeon)"}]}, "without_a_value": [{"methods": ["quasi-harmonic phonons (functional: PBEsol)"], "why": "It ran, and gave no value of this that we count. Its report says: The expansion isn't settled, since near the volume that zero-point motion gives the crystal there is an imaginary mode of 22i cm⁻¹ at the zone-boundary point q = (0, 0, 1), which has 96% of its kinetic energy on Mn."}, {"methods": ["quasi-harmonic phonons in a learned potential (potential: PET-MAD)"], "why": "Our set-up doesn't run it: PET-MAD learned from calculations without spin."}, {"methods": ["quasi-harmonic phonons in a learned potential (potential: PET-OMAD)"], "why": "Our set-up doesn't run it: PET-OMAD learned from calculations without spin."}]}